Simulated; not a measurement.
{"formula": "IrSi", "space_group": "Pnma", "property": "formation and cohesive energy", "units": {"formation energy": "eV per atom", "cohesive energy": "eV per atom"}, "notes": ["A measured enthalpy of formation is usually for about 298 K, and from the elements in their standard states. It includes zero-point motion and the heat that the compound and its elements take up from 0 K, which a calculated formation energy leaves out.", "The measured volume is a single paper's, mostly at room temperature, and other papers' can differ from it by 1 or 2%.", "The starting structure is a measured one from the Crystallography Open Database, with 8 atoms in the primitive cell.", "Each ground state has the lowest of a few collinear magnetic orders, which needn't be the real crystal's.", "A method without structure_from relaxed the crystal itself. Its time sums all of its runs on this crystal, with any search of magnetic orders. A method with structure_from starts from that ground state, whose runs its time leaves out, and so does one with relaxed_again_from, which then relaxes the crystal by its own method. Runs on elements and free atoms, which many crystals share, are mostly left out too. Machines differ, so like runs' times can differ severalfold. K-points are counted before symmetry."], "measured": [{"quantity": "enthalpy of formation", "value": -0.667, "conditions": "taken here to be of the form with space group Pnma", "source": "quoted by Novakovic et al., Materials, 2021"}, {"quantity": "cohesive energy", "value": 6.45, "conditions": "as an enthalpy, which we made from the first enthalpy of formation above and the elements' measured enthalpies of atomisation at 298 K", "source": "for the elements, Li, A Compendium of Geochemistry, 2000, Table I-2, mostly from the NBS tables of 1982; Cox et al., CODATA Key Values for Thermodynamics, 1989", "remark": "Vibrations, and the free atoms' spin–orbit coupling, usually put such a value below the cohesive energy that is calculated without them, most of all with light or with heavy elements."}], "calculated": {"learned potentials": [{"method": "MACE-MPA-0 (a learned potential that was trained on PBE), at its own relaxed structure and not DFT's", "program": "UPET 0.3.1; MACE 0.3.16; ASE 3.30", "values": {"formation energy": -0.706}, "minus_measured": {"formation energy": -0.039}, "vCPU_hours": 0.25, "longest_run": "The learned potentials MACE-MPA-0, PET-MAD, PET-OMat and PET-OMATPES, relaxation in each (28 atoms): 36 s on 4 vCPUs (Intel Xeon)", "time_is_shared_with": ["PET-MAD", "PET-OMATPES", "PET-OMat"]}, {"method": "PET-MAD (a learned potential that was trained on r²SCAN), at its own relaxed structure and not DFT's", "program": "UPET 0.3.1; MACE 0.3.16; ASE 3.30", "values": {"formation energy": -0.743}, "minus_measured": {"formation energy": -0.076}, "vCPU_hours": 0.25, "longest_run": "The learned potentials MACE-MPA-0, PET-MAD, PET-OMat and PET-OMATPES, relaxation in each (28 atoms): 36 s on 4 vCPUs (Intel Xeon)", "time_is_shared_with": ["PET-OMATPES", "PET-OMat", "MACE-MPA-0"]}, {"method": "PET-OMat (a learned potential that was trained on PBE), at its own relaxed structure and not DFT's", "program": "UPET 0.3.1; MACE 0.3.16; ASE 3.30", "values": {"formation energy": -0.692}, "minus_measured": {"formation energy": -0.025}, "vCPU_hours": 0.25, "longest_run": "The learned potentials MACE-MPA-0, PET-MAD, PET-OMat and PET-OMATPES, relaxation in each (28 atoms): 36 s on 4 vCPUs (Intel Xeon)", "time_is_shared_with": ["PET-MAD", "PET-OMATPES", "MACE-MPA-0"]}, {"method": "PET-OMATPES (a learned potential that was trained on r²SCAN), at its own relaxed structure and not DFT's", "program": "UPET 0.3.1; MACE 0.3.16; ASE 3.30", "values": {"formation energy": -0.721}, "minus_measured": {"formation energy": -0.054}, "vCPU_hours": 0.25, "longest_run": "The learned potentials MACE-MPA-0, PET-MAD, PET-OMat and PET-OMATPES, relaxation in each (28 atoms): 36 s on 4 vCPUs (Intel Xeon)", "time_is_shared_with": ["PET-MAD", "PET-OMat", "MACE-MPA-0"]}], "the local density approximation": [{"method": "LDA", "program": "our DFT code", "notes": ["Its PAW files were made for PBE, and in tests two programs' LDA formation energies typically differed by 0.01 eV per atom, and by 0.02 in oxides."], "values": {"formation energy": -0.731}, "minus_measured": {"formation energy": -0.064}, "volume_above_measured_percent": -1.5, "magnetic_order": "none", "vCPU_hours": 0.1, "longest_run": "Our DFT code, LDA relaxation (8 atoms, 320 k-points, 9 steps): 15 s on 4 vCPUs (AMD EPYC)"}], "GGAs": [{"method": "AM05", "program": "VASP 6.6.1", "values": {"formation energy": -0.748}, "minus_measured": {"formation energy": -0.081}, "volume_above_measured_percent": -0.9, "magnetic_order": "none"}, {"method": "BLYP", "program": "our DFT code", "values": {"formation energy": -0.554}, "minus_measured": {"formation energy": 0.113}, "volume_above_measured_percent": 10.2, "magnetic_order": "none", "vCPU_hours": 0.11, "longest_run": "Our DFT code, BLYP relaxation (8 atoms, 320 k-points, 8 steps): 15 s on 4 vCPUs (AMD EPYC)"}, {"method": "PBE", "program": "VASP 6.6.1", "values": {"formation energy": -0.686}, "minus_measured": {"formation energy": -0.019}, "volume_above_measured_percent": 2.8, "magnetic_order": "none"}, {"method": "PBE", "program": "our DFT code", "values": {"formation energy": -0.68}, "minus_measured": {"formation energy": -0.013}, "volume_above_measured_percent": 2.9, "magnetic_order": "none", "vCPU_hours": 0.12, "longest_run": "Our DFT code, PBE relaxation (8 atoms, 320 k-points, 9 steps): 16 s on 4 vCPUs (AMD EPYC)"}, {"method": "PBEsol", "program": "our DFT code", "values": {"formation energy": -0.729}, "minus_measured": {"formation energy": -0.062}, "volume_above_measured_percent": 0.0, "magnetic_order": "none", "vCPU_hours": 0.09, "longest_run": "Our DFT code, PBEsol relaxation (8 atoms, 320 k-points, 8 steps): 14 s on 4 vCPUs (AMD EPYC)"}, {"method": "PBEsol", "program": "VASP 6.6.1", "values": {"formation energy": -0.73}, "minus_measured": {"formation energy": -0.063}, "volume_above_measured_percent": 0.1, "magnetic_order": "none"}, {"method": "revPBE", "program": "our DFT code", "values": {"formation energy": -0.669}, "minus_measured": {"formation energy": -0.002}, "volume_above_measured_percent": 3.8, "magnetic_order": "none", "vCPU_hours": 0.071, "longest_run": "Our DFT code, revPBE relaxation (8 atoms, 320 k-points, 8 steps): 16 s on 4 vCPUs (AMD EPYC)"}, {"method": "RPBE", "program": "our DFT code", "values": {"formation energy": -0.664}, "minus_measured": {"formation energy": 0.003}, "volume_above_measured_percent": 4.2, "magnetic_order": "none", "vCPU_hours": 0.077, "longest_run": "Our DFT code, RPBE relaxation (8 atoms, 320 k-points, 9 steps): 17 s on 4 vCPUs (AMD EPYC)"}], "GGAs with dispersion forces": [{"method": "BEEF-vdW", "program": "VASP 6.6.1", "values": {"formation energy": -0.658}, "minus_measured": {"formation energy": 0.009}, "volume_above_measured_percent": 2.9, "magnetic_order": "none"}, {"method": "optB86b-vdW", "program": "VASP 6.6.1", "values": {"formation energy": -0.651}, "minus_measured": {"formation energy": 0.016}, "volume_above_measured_percent": 2.0, "magnetic_order": "none"}, {"method": "optB88-vdW", "program": "VASP 6.6.1", "values": {"formation energy": -0.607}, "minus_measured": {"formation energy": 0.06}, "volume_above_measured_percent": 4.7, "magnetic_order": "none"}, {"method": "PBE+D3", "program": "our DFT code", "values": {"formation energy": -0.74}, "minus_measured": {"formation energy": -0.073}, "volume_above_measured_percent": -0.3, "magnetic_order": "none", "vCPU_hours": 0.099, "longest_run": "Our DFT code, PBE+D3 single point with band energies (8 atoms, 400 k-points, bands at 325 k-points): 16 s on 4 vCPUs (AMD EPYC)"}, {"method": "rev-vdW-DF2", "program": "VASP 6.6.1", "values": {"formation energy": -0.653}, "minus_measured": {"formation energy": 0.014}, "volume_above_measured_percent": 2.2, "magnetic_order": "none"}, {"method": "revPBE+D3", "program": "our DFT code", "values": {"formation energy": -0.794}, "minus_measured": {"formation energy": -0.127}, "volume_above_measured_percent": -2.1, "magnetic_order": "none", "vCPU_hours": 0.089, "longest_run": "Our DFT code, revPBE+D3 relaxation (8 atoms, 320 k-points, 9 steps): 15 s on 4 vCPUs (AMD EPYC)"}, {"method": "rVV10", "program": "VASP 6.6.1", "values": {"formation energy": -0.571}, "minus_measured": {"formation energy": 0.096}, "volume_above_measured_percent": 5.9, "magnetic_order": "none"}, {"method": "vdW-DF-cx", "program": "VASP 6.6.1", "values": {"formation energy": -0.68}, "minus_measured": {"formation energy": -0.013}, "volume_above_measured_percent": 1.0, "magnetic_order": "none"}, {"method": "vdW-DF2", "program": "VASP 6.6.1", "values": {"formation energy": -0.465}, "minus_measured": {"formation energy": 0.202}, "volume_above_measured_percent": 13.6, "magnetic_order": "none"}, {"method": "vdW-DF3-opt2", "program": "VASP 6.6.1", "values": {"formation energy": -0.658}, "minus_measured": {"formation energy": 0.009}, "volume_above_measured_percent": 2.0, "magnetic_order": "none"}, {"method": "BEEF-vdW, with its ensemble's spread", "program": "VASP 6.6.1", "relaxed_again_from": "r²SCAN", "uncertainty_of_the_calculation": {"formation energy": 0.12}, "values": {"formation energy": -0.658}, "minus_measured": {"formation energy": 0.009}}], "meta-GGAs": [{"method": "LAK", "program": "VASP 6.6.1", "values": {"formation energy": -0.712}, "minus_measured": {"formation energy": -0.045}, "volume_above_measured_percent": 2.0, "magnetic_order": "antiferromagnetic"}, {"method": "MS2", "program": "VASP 6.6.1", "values": {"formation energy": -0.542}, "minus_measured": {"formation energy": 0.125}, "volume_above_measured_percent": -0.6, "magnetic_order": "none"}, {"method": "OFR2", "program": "VASP 6.6.1", "notes": ["In our tests this functional took one or more elements, which it isn't run on, to energies that seem too low by over 0.1 eV per atom. A compound could do the same."], "values": {"formation energy": -0.67}, "minus_measured": {"formation energy": -0.003}, "volume_above_measured_percent": 0.8, "magnetic_order": "none"}, {"method": "revTPSS", "program": "VASP 6.6.1", "notes": ["In our tests this functional took one or more elements, which it isn't run on, to energies that seem too low by over 0.1 eV per atom. A compound could do the same."], "values": {"formation energy": -0.72}, "minus_measured": {"formation energy": -0.053}, "volume_above_measured_percent": -1.0, "magnetic_order": "none"}, {"method": "r²SCAN", "program": "our DFT code", "values": {"formation energy": -0.731, "cohesive energy": 6.63}, "minus_measured": {"formation energy": -0.064, "cohesive energy": 0.18}, "volume_above_measured_percent": 0.9, "magnetic_order": "none", "vCPU_hours": 0.1, "longest_run": "Our DFT code, r²SCAN single point with band energies (8 atoms, 400 k-points, bands at 325 k-points): 20 s on 4 vCPUs (Intel Xeon 6975P-C)"}, {"method": "r²SCAN", "program": "VASP 6.6.1", "values": {"formation energy": -0.73, "cohesive energy": 6.61}, "minus_measured": {"formation energy": -0.063, "cohesive energy": 0.16}, "volume_above_measured_percent": 1.0, "magnetic_order": "none"}, {"method": "r²SCAN", "program": "ABINIT 10.8.3", "values": {"formation energy": -0.737}, "minus_measured": {"formation energy": -0.07}, "volume_above_measured_percent": 1.0, "magnetic_order": "none"}, {"method": "r²SCAN+D3", "program": "our DFT code", "values": {"formation energy": -0.758}, "minus_measured": {"formation energy": -0.091}, "volume_above_measured_percent": -0.5, "magnetic_order": "none", "vCPU_hours": 0.13, "longest_run": "Our DFT code, r²SCAN+D3 single point (8 atoms, 792 k-points): 13 s on 4 vCPUs (AMD EPYC)"}, {"method": "r²SCAN+D4", "program": "our DFT code", "values": {"formation energy": -0.749}, "minus_measured": {"formation energy": -0.082}, "volume_above_measured_percent": 0.0, "magnetic_order": "none", "vCPU_hours": 0.12, "longest_run": "Our DFT code, r²SCAN+D4 single point (8 atoms, 792 k-points): 15 s on 4 vCPUs (AMD EPYC)"}, {"method": "r²SCAN+rVV10", "program": "our DFT code", "values": {"formation energy": -0.721, "cohesive energy": 6.93}, "minus_measured": {"formation energy": -0.054, "cohesive energy": 0.48}, "volume_above_measured_percent": 0.2, "magnetic_order": "none", "vCPU_hours": 0.15, "longest_run": "Our DFT code, r²SCAN+rVV10 single point (8 atoms, 792 k-points): 15 s on 4 vCPUs (AMD EPYC)"}, {"method": "r²SCAN-L", "program": "VASP 6.6.1", "notes": ["In our tests this functional took one or more elements, which it isn't run on, to energies that seem too low by over 0.1 eV per atom. A compound could do the same."], "values": {"formation energy": -0.612}, "minus_measured": {"formation energy": 0.055}, "volume_above_measured_percent": 2.9, "magnetic_order": "none"}, {"method": "SCAN", "program": "VASP 6.6.1", "values": {"formation energy": -0.771}, "minus_measured": {"formation energy": -0.104}, "volume_above_measured_percent": -0.5, "magnetic_order": "none"}, {"method": "r²SCAN+rVV10, corrected for spin–orbit coupling", "program": "our DFT code", "structure_from": "r²SCAN+rVV10", "spin_orbit_shift_from": {"formation energy": "r²SCAN+rVV10+SOC in our DFT code", "cohesive energy": "r²SCAN+rVV10+SOC in our DFT code"}, "values": {"formation energy": -0.696, "cohesive energy": 6.53}, "minus_measured": {"formation energy": -0.029, "cohesive energy": 0.08}, "vCPU_hours": 0.067, "longest_run": "Our DFT code, r²SCAN+rVV10+SOC single point with density of states (8 atoms, 250 k-points, 2,000-point k-mesh for the density of states): 15 s on 16 vCPUs (AMD EPYC)"}, {"method": "r²SCAN, corrected for spin–orbit coupling", "program": "our DFT code", "structure_from": "r²SCAN", "spin_orbit_shift_from": {"formation energy": "r²SCAN+SOC in our DFT code", "cohesive energy": "r²SCAN+SOC in our DFT code"}, "values": {"formation energy": -0.706, "cohesive energy": 6.22}, "minus_measured": {"formation energy": -0.039, "cohesive energy": -0.23}, "vCPU_hours": 0.051, "longest_run": "Our DFT code, r²SCAN+SOC single point with density of states (8 atoms, 250 k-points, 2,000-point k-mesh for the density of states): 46 s on 4 vCPUs (AMD EPYC 9R45)"}], "hybrid functionals": [{"method": "B3LYP", "program": "our DFT code", "values": {"formation energy": -0.712}, "minus_measured": {"formation energy": -0.045}, "volume_above_measured_percent": 5.3, "magnetic_order": "none", "vCPU_hours": 2.2, "longest_run": "Our DFT code, B3LYP relaxation (8 atoms, 108 k-points, 11 steps): 3.4 min on 16 vCPUs (AMD EPYC)"}, {"method": "HSE06", "program": "our DFT code", "values": {"formation energy": -0.854}, "minus_measured": {"formation energy": -0.187}, "volume_above_measured_percent": -0.8, "magnetic_order": "ferromagnetic, too faint to trust", "vCPU_hours": 4.4, "longest_run": "Our DFT code, HSE06 relaxation (8 atoms, 108 k-points, spin-polarised, 7 steps): 5.3 min on 16 vCPUs (AMD EPYC)"}, {"method": "HSE06", "program": "VASP 6.6.1", "values": {"formation energy": -0.876}, "minus_measured": {"formation energy": -0.209}, "volume_above_measured_percent": -0.9, "magnetic_order": "ferromagnetic"}, {"method": "HSE06+D3", "program": "our DFT code", "values": {"formation energy": -0.918}, "minus_measured": {"formation energy": -0.251}, "volume_above_measured_percent": -4.3, "magnetic_order": "ferromagnetic, too faint to trust", "vCPU_hours": 3.4, "longest_run": "Our DFT code, HSE06+D3 relaxation (8 atoms, 108 k-points, spin-polarised, 7 steps): 5.2 min on 16 vCPUs (AMD EPYC)"}, {"method": "HSEsol", "program": "our DFT code", "values": {"formation energy": -0.881}, "minus_measured": {"formation energy": -0.214}, "volume_above_measured_percent": -2.4, "magnetic_order": "ferromagnetic, too faint to trust", "vCPU_hours": 3.4, "longest_run": "Our DFT code, HSEsol relaxation (8 atoms, 108 k-points, spin-polarised, 7 steps): 5.0 min on 16 vCPUs (AMD EPYC)"}, {"method": "PBE0", "program": "our DFT code", "values": {"formation energy": -0.881}, "minus_measured": {"formation energy": -0.214}, "volume_above_measured_percent": -0.9, "magnetic_order": "none", "vCPU_hours": 1.8, "longest_run": "Our DFT code, PBE0 relaxation (8 atoms, 108 k-points, 8 steps): 2.9 min on 16 vCPUs (AMD EPYC)"}, {"method": "r²SCAN0", "program": "our DFT code", "values": {"formation energy": -0.951}, "minus_measured": {"formation energy": -0.284}, "volume_above_measured_percent": -1.7, "magnetic_order": "none", "vCPU_hours": 1.6, "longest_run": "Our DFT code, r²SCAN0 relaxation (8 atoms, 108 k-points, 8 steps): 2.2 min on 16 vCPUs (AMD EPYC)"}, {"method": "r²SCANh", "program": "our DFT code", "values": {"formation energy": -0.817}, "minus_measured": {"formation energy": -0.15}, "volume_above_measured_percent": -0.1, "magnetic_order": "none", "vCPU_hours": 2.1, "longest_run": "Our DFT code, r²SCANh single point (8 atoms, 108 k-points, spin-polarised): 3.9 min on 16 vCPUs (Intel Xeon)"}, {"method": "HSE06, corrected for spin–orbit coupling", "program": "our DFT code", "structure_from": "HSE06", "spin_orbit_shift_from": {"formation energy": "r²SCAN+SOC in our DFT code"}, "values": {"formation energy": -0.827}, "minus_measured": {"formation energy": -0.16}, "vCPU_hours": 0.067, "longest_run": "Our DFT code, r²SCAN+SOC single point with density of states (8 atoms, 250 k-points, 2,000-point k-mesh for the density of states): 15 s on 16 vCPUs (AMD EPYC)"}], "the RPA": [{"method": "RPA", "program": "VASP 6.6.1", "structure_from": "r²SCAN", "uncertainty_of_the_calculation": {"formation energy": 0.03, "cohesive energy": 0.14}, "notes": ["The RPA's orbitals, r²SCAN's and not PBEsol's, were chosen here partly because they matched measured energies and volumes slightly better, in tests that may have included this crystal."], "values": {"formation energy": -0.64, "cohesive energy": 6.5}, "minus_measured": {"formation energy": 0.03, "cohesive energy": 0.05}}]}, "without_a_value": [{"methods": ["AFQMC on cohesion, on r²SCAN in our DFT code"], "why": "Our set-up doesn't run it: As it's set up here, AFQMC walks closed shells at one k-point, so it takes only an insulator without moments, and this crystal isn't one."}, {"methods": ["diffusion Monte Carlo on cohesion, on r²SCAN in our DFT code"], "why": "Our set-up doesn't run it: As it's set up here, diffusion Monte Carlo takes only an insulator without moments, and this crystal isn't one."}]}